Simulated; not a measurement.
{"formula": "ZrCl2", "space_group": "R3m", "property": "cell", "units": {"volume": "Å³ per atom", "a": "Å", "c": "Å"}, "notes": ["The measured volume is a single paper's, mostly at room temperature, and other papers' can differ from it by 1 or 2%.", "A calculated cell leaves out zero-point and thermal expansion, unless its method names them.", "The starting structure is a measured one from the Crystallography Open Database, with 3 atoms in the primitive cell.", "A method without structure_from relaxed the crystal itself. Its time sums all of its runs on this crystal, with any search of magnetic orders. A method with structure_from starts from that ground state, whose runs its time leaves out, and so does one with relaxed_again_from, which then relaxes the crystal by its own method. Runs on elements and free atoms, which many crystals share, are mostly left out too. Machines differ, so like runs' times can differ severalfold. K-points are counted before symmetry."], "caution": "Some of these results are doubtful; see the notes after them.", "measured": [{"quantity": "volume", "value": 21.33, "conditions": "at an unlisted temperature", "source": "Vestnik Moskovskogo Universiteta, Khimiya 14, 67, 1973; COD 1530902"}, {"quantity": "a", "value": 3.382, "conditions": "at an unlisted temperature", "source": "Vestnik Moskovskogo Universiteta, Khimiya 14, 67, 1973; COD 1530902"}, {"quantity": "c", "value": 19.38, "conditions": "at an unlisted temperature", "source": "Vestnik Moskovskogo Universiteta, Khimiya 14, 67, 1973; COD 1530902"}], "calculated": {"learned potentials": [{"method": "MACE-MPA-0 (a learned potential that was trained on PBE), at its own relaxed structure and not DFT's", "program": "UPET 0.3.1; MACE 0.3.16; ASE 3.30", "calculation": "a look by learned potentials", "notes": ["If its parts are held together only weakly, the volume can be far off, since the energy then changes little with the gaps between them and no potential has dispersion."], "values": {"volume": 25.05}, "minus_measured": {"volume": 3.72}, "vCPU_hours": 0.54, "longest_run": "The learned potentials MACE-MPA-0, PET-MAD, PET-OMat and PET-OMATPES, relaxation in each (24 atoms): 48 s on 4 vCPUs (AMD EPYC)", "time_is_shared_with": ["PET-MAD", "PET-OMATPES"]}, {"method": "PET-MAD (a learned potential that was trained on r²SCAN), at its own relaxed structure and not DFT's", "program": "UPET 0.3.1; MACE 0.3.16; ASE 3.30", "calculation": "a look by learned potentials", "notes": ["If its parts are held together only weakly, the volume can be far off, since the energy then changes little with the gaps between them and no potential has dispersion."], "values": {"volume": 22.52}, "minus_measured": {"volume": 1.19}, "vCPU_hours": 0.54, "longest_run": "The learned potentials MACE-MPA-0, PET-MAD, PET-OMat and PET-OMATPES, relaxation in each (24 atoms): 48 s on 4 vCPUs (AMD EPYC)", "time_is_shared_with": ["PET-OMATPES", "MACE-MPA-0"]}, {"method": "PET-OMATPES (a learned potential that was trained on r²SCAN), at its own relaxed structure and not DFT's", "program": "UPET 0.3.1; MACE 0.3.16; ASE 3.30", "calculation": "a look by learned potentials", "notes": ["If its parts are held together only weakly, the volume can be far off, since the energy then changes little with the gaps between them and no potential has dispersion."], "values": {"volume": 22.52}, "minus_measured": {"volume": 1.19}, "vCPU_hours": 0.54, "longest_run": "The learned potentials MACE-MPA-0, PET-MAD, PET-OMat and PET-OMATPES, relaxation in each (24 atoms): 48 s on 4 vCPUs (AMD EPYC)", "time_is_shared_with": ["PET-MAD", "MACE-MPA-0"]}], "the local density approximation": [{"method": "LDA", "program": "our DFT code", "values": {"volume": 20.2, "a": 3.335, "c": 18.876}, "minus_measured": {"volume": -1.13, "a": -0.047, "c": -0.504}, "volume_above_measured_percent": -5.3, "vCPU_hours": 0.068, "longest_run": "Our DFT code, LDA relaxation (3 atoms, 722 k-points, 4 steps): 18 s on 4 vCPUs (Intel Xeon)"}], "GGAs": [{"method": "BLYP", "program": "our DFT code", "caution": "Some of these results are doubtful; see the notes after them.", "values": {"volume": 38.47}, "minus_measured": {"volume": 17.14}, "volume_above_measured_percent": 80.4, "vCPU_hours": 0.14, "longest_run": "Our DFT code, BLYP relaxation, unconverged (3 atoms, 196 k-points, 30 steps): 59 s on 4 vCPUs (Intel Xeon)"}, {"method": "PBE", "program": "VASP 6.6.1", "values": {"volume": 25.26, "a": 3.413, "c": 22.53}, "minus_measured": {"volume": 3.93, "a": 0.031, "c": 3.15}, "volume_above_measured_percent": 18.4}, {"method": "PBE", "program": "our DFT code", "values": {"volume": 25.31, "a": 3.413, "c": 22.576}, "minus_measured": {"volume": 3.98, "a": 0.031, "c": 3.196}, "volume_above_measured_percent": 18.7, "vCPU_hours": 0.082, "longest_run": "Our DFT code, PBE relaxation (3 atoms, 196 k-points, 13 steps): 28 s on 4 vCPUs (Intel Xeon)"}, {"method": "PBEsol", "program": "our DFT code", "values": {"volume": 22.46, "a": 3.362, "c": 20.65}, "minus_measured": {"volume": 1.13, "a": -0.02, "c": 1.27}, "volume_above_measured_percent": 5.3, "vCPU_hours": 0.059, "longest_run": "Our DFT code, PBEsol relaxation (3 atoms, 196 k-points, 9 steps): 14 s on 4 vCPUs (Intel Xeon)"}, {"method": "PBEsol", "program": "VASP 6.6.1", "values": {"volume": 22.45, "a": 3.362, "c": 20.642}, "minus_measured": {"volume": 1.12, "a": -0.02, "c": 1.262}, "volume_above_measured_percent": 5.3}, {"method": "revPBE", "program": "our DFT code", "caution": "Some of these results are doubtful; see the notes after them.", "values": {"volume": 29.98, "a": 3.441, "c": 26.313}, "minus_measured": {"volume": 8.65, "a": 0.059, "c": 6.933}, "volume_above_measured_percent": 40.6, "vCPU_hours": 0.12, "longest_run": "Our DFT code, revPBE relaxation (3 atoms, 196 k-points, 23 steps): 39 s on 4 vCPUs (Intel Xeon)"}, {"method": "RPBE", "program": "our DFT code", "caution": "Some of these results are doubtful; see the notes after them.", "values": {"volume": 27.57, "a": 3.45, "c": 24.07}, "minus_measured": {"volume": 6.24, "a": 0.068, "c": 4.69}, "volume_above_measured_percent": 29.3, "vCPU_hours": 0.11, "longest_run": "Our DFT code, RPBE relaxation (3 atoms, 196 k-points, 14 steps): 36 s on 4 vCPUs (Intel Xeon)"}], "GGAs with dispersion forces": [{"method": "BEEF-vdW", "program": "VASP 6.6.1", "values": {"volume": 23.04, "a": 3.425, "c": 20.404}, "minus_measured": {"volume": 1.71, "a": 0.043, "c": 1.024}, "volume_above_measured_percent": 8.0}, {"method": "optB86b-vdW", "program": "VASP 6.6.1", "values": {"volume": 21.31, "a": 3.38, "c": 19.382}, "minus_measured": {"volume": -0.02, "a": -0.002, "c": 0.002}, "volume_above_measured_percent": -0.1}, {"method": "optB88-vdW", "program": "VASP 6.6.1", "values": {"volume": 21.62, "a": 3.402, "c": 19.413}, "minus_measured": {"volume": 0.29, "a": 0.02, "c": 0.033}, "volume_above_measured_percent": 1.4}, {"method": "PBE+D3", "program": "our DFT code", "values": {"volume": 21.15, "a": 3.375, "c": 19.294}, "minus_measured": {"volume": -0.18, "a": -0.007, "c": -0.086}, "volume_above_measured_percent": -0.9, "vCPU_hours": 0.056, "longest_run": "Our DFT code, PBE+D3 relaxation (3 atoms, 196 k-points, 7 steps): 16 s on 4 vCPUs (Intel Xeon)"}, {"method": "rev-vdW-DF2", "program": "VASP 6.6.1", "values": {"volume": 21.33, "a": 3.384, "c": 19.357}, "minus_measured": {"volume": 0.0, "a": 0.002, "c": -0.023}, "volume_above_measured_percent": 0.0}, {"method": "revPBE+D3", "program": "our DFT code", "values": {"volume": 20.53, "a": 3.36, "c": 18.898}, "minus_measured": {"volume": -0.8, "a": -0.022, "c": -0.482}, "volume_above_measured_percent": -3.8, "vCPU_hours": 0.084, "longest_run": "Our DFT code, revPBE+D3 relaxation (3 atoms, 722 k-points, 4 steps): 23 s on 4 vCPUs (Intel Xeon)"}, {"method": "rVV10", "program": "VASP 6.6.1", "values": {"volume": 21.86, "a": 3.429, "c": 19.326}, "minus_measured": {"volume": 0.53, "a": 0.047, "c": -0.054}, "volume_above_measured_percent": 2.5}, {"method": "vdW-DF-cx", "program": "VASP 6.6.1", "values": {"volume": 21.27, "a": 3.365, "c": 19.518}, "minus_measured": {"volume": -0.06, "a": -0.017, "c": 0.138}, "volume_above_measured_percent": -0.3}, {"method": "vdW-DF2", "program": "VASP 6.6.1", "values": {"volume": 23.42, "a": 3.499, "c": 19.882}, "minus_measured": {"volume": 2.09, "a": 0.117, "c": 0.502}, "volume_above_measured_percent": 9.8}, {"method": "vdW-DF3-opt2", "program": "VASP 6.6.1", "values": {"volume": 21.1, "a": 3.378, "c": 19.218}, "minus_measured": {"volume": -0.23, "a": -0.004, "c": -0.162}, "volume_above_measured_percent": -1.1}], "meta-GGAs": [{"method": "LAK", "program": "VASP 6.6.1", "values": {"volume": 22.49, "a": 3.445, "c": 19.692}, "minus_measured": {"volume": 1.16, "a": 0.063, "c": 0.312}, "volume_above_measured_percent": 5.5}, {"method": "MS2", "program": "VASP 6.6.1", "values": {"volume": 23.14, "a": 3.39, "c": 20.929}, "minus_measured": {"volume": 1.81, "a": 0.008, "c": 1.549}, "volume_above_measured_percent": 8.5}, {"method": "revTPSS", "program": "VASP 6.6.1", "caution": "Some of these results are doubtful; see the notes after them.", "values": {"volume": 26.94, "a": 3.382, "c": 24.474}, "minus_measured": {"volume": 5.61, "a": 0.0, "c": 5.094}, "volume_above_measured_percent": 26.3}, {"method": "r²SCAN", "program": "our DFT code", "values": {"volume": 22.56, "a": 3.405, "c": 20.221}, "minus_measured": {"volume": 1.23, "a": 0.023, "c": 0.841}, "volume_above_measured_percent": 5.8, "vCPU_hours": 0.087, "longest_run": "Our DFT code, r²SCAN relaxation (3 atoms, 196 k-points, 7 steps): 26 s on 4 vCPUs (Intel Xeon)"}, {"method": "r²SCAN", "program": "VASP 6.6.1", "values": {"volume": 22.52, "a": 3.404, "c": 20.192}, "minus_measured": {"volume": 1.19, "a": 0.022, "c": 0.812}, "volume_above_measured_percent": 5.6}, {"method": "r²SCAN", "program": "ABINIT 10.8.3", "values": {"volume": 22.77, "a": 3.406, "c": 20.396}, "minus_measured": {"volume": 1.44, "a": 0.024, "c": 1.016}, "volume_above_measured_percent": 6.7}, {"method": "r²SCAN+D3", "program": "our DFT code", "values": {"volume": 21.41, "a": 3.389, "c": 19.378}, "minus_measured": {"volume": 0.08, "a": 0.007, "c": -0.002}, "volume_above_measured_percent": 0.4, "vCPU_hours": 0.11, "longest_run": "Our DFT code, r²SCAN+D3 relaxation (3 atoms, 722 k-points, 4 steps): 30 s on 4 vCPUs (Intel Xeon)"}, {"method": "r²SCAN+D4", "program": "our DFT code", "values": {"volume": 21.86, "a": 3.397, "c": 19.695}, "minus_measured": {"volume": 0.53, "a": 0.015, "c": 0.315}, "volume_above_measured_percent": 2.5, "vCPU_hours": 0.1, "longest_run": "Our DFT code, r²SCAN+D4 relaxation (3 atoms, 722 k-points, 4 steps): 26 s on 4 vCPUs (Intel Xeon)"}, {"method": "r²SCAN+rVV10", "program": "our DFT code", "values": {"volume": 21.42, "a": 3.389, "c": 19.378}, "minus_measured": {"volume": 0.09, "a": 0.007, "c": -0.002}, "volume_above_measured_percent": 0.4, "vCPU_hours": 0.23, "longest_run": "Our DFT code, r²SCAN+rVV10 relaxation (3 atoms, 722 k-points, 4 steps): 54 s on 4 vCPUs (Intel Xeon)"}, {"method": "r²SCAN-L", "program": "VASP 6.6.1", "values": {"volume": 22.34, "a": 3.399, "c": 20.091}, "minus_measured": {"volume": 1.01, "a": 0.017, "c": 0.711}, "volume_above_measured_percent": 4.7}, {"method": "SCAN", "program": "VASP 6.6.1", "values": {"volume": 22.1, "a": 3.398, "c": 19.883}, "minus_measured": {"volume": 0.77, "a": 0.016, "c": 0.503}, "volume_above_measured_percent": 3.6}], "hybrid functionals": [{"method": "B3LYP", "program": "our DFT code", "caution": "Some of these results are doubtful; see the notes after them.", "values": {"volume": 33.37}, "minus_measured": {"volume": 12.04}, "volume_above_measured_percent": 56.5, "vCPU_hours": 1.2, "longest_run": "Our DFT code, B3LYP relaxation (3 atoms, 100 k-points, 23 steps): 2.8 min on 16 vCPUs (AMD EPYC)"}, {"method": "HSE06", "program": "our DFT code", "values": {"volume": 24.64, "a": 3.387, "c": 22.328}, "minus_measured": {"volume": 3.31, "a": 0.005, "c": 2.948}, "volume_above_measured_percent": 15.5, "vCPU_hours": 0.83, "longest_run": "Our DFT code, HSE06 relaxation (3 atoms, 100 k-points, 2 steps): 74 s on 16 vCPUs (AMD EPYC)"}, {"method": "HSE06", "program": "VASP 6.6.1", "values": {"volume": 24.72, "a": 3.387, "c": 22.389}, "minus_measured": {"volume": 3.39, "a": 0.005, "c": 3.009}, "volume_above_measured_percent": 15.9}, {"method": "HSE06+D3", "program": "our DFT code", "values": {"volume": 20.35, "a": 3.345, "c": 18.903}, "minus_measured": {"volume": -0.98, "a": -0.037, "c": -0.477}, "volume_above_measured_percent": -4.6, "vCPU_hours": 0.45, "longest_run": "Our DFT code, r²SCAN+rVV10 relaxation (3 atoms, 722 k-points, 4 steps): 54 s on 4 vCPUs (Intel Xeon)"}, {"method": "HSEsol", "program": "our DFT code", "values": {"volume": 22.44, "a": 3.355, "c": 20.722}, "minus_measured": {"volume": 1.11, "a": -0.027, "c": 1.342}, "volume_above_measured_percent": 5.2, "vCPU_hours": 0.7, "longest_run": "Our DFT code, HSEsol relaxation (3 atoms, 100 k-points, 9 steps): 1.9 min on 16 vCPUs (Intel Xeon)"}, {"method": "PBE0", "program": "our DFT code", "values": {"volume": 24.62, "a": 3.386, "c": 22.313}, "minus_measured": {"volume": 3.29, "a": 0.004, "c": 2.933}, "volume_above_measured_percent": 15.4, "vCPU_hours": 0.66, "longest_run": "Our DFT code, PBE0 relaxation (3 atoms, 100 k-points, 10 steps): 94 s on 16 vCPUs (AMD EPYC)"}, {"method": "r²SCAN0", "program": "our DFT code", "values": {"volume": 22.35, "a": 3.385, "c": 20.267}, "minus_measured": {"volume": 1.02, "a": 0.003, "c": 0.887}, "volume_above_measured_percent": 4.8, "vCPU_hours": 0.36, "longest_run": "Our DFT code, r²SCAN0 relaxation (3 atoms, 100 k-points, 5 steps): 40 s on 16 vCPUs (Intel Xeon)"}, {"method": "r²SCANh", "program": "our DFT code", "values": {"volume": 22.47, "a": 3.397, "c": 20.237}, "minus_measured": {"volume": 1.14, "a": 0.015, "c": 0.857}, "volume_above_measured_percent": 5.3, "vCPU_hours": 0.27, "longest_run": "Our DFT code, r²SCAN relaxation (3 atoms, 196 k-points, 7 steps): 26 s on 4 vCPUs (Intel Xeon)"}]}, "without_a_value": [{"methods": ["AM05 in VASP"], "why": "It gave no result. The electrons did not reach self-consistency."}, {"methods": ["OFR2 in VASP"], "why": "Our set-up doesn't run it."}], "notes_on_the_results": {"notes_on_several_methods": [{"methods": ["BLYP", "revPBE", "RPBE", "revTPSS", "B3LYP"], "note": "Its relaxation moved far from the starting structure, so its bonding may differ from the real crystal's."}, {"methods": ["BLYP", "revPBE", "RPBE", "revTPSS", "B3LYP"], "note": "Its layers, chains or molecules are all but unbound in this functional, so its volume probably depends on where the relaxation stopped."}]}}